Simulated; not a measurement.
{"formula": "CrCl2", "space_group": "Pnnm", "property": "formation and cohesive energy", "units": {"formation energy": "eV per atom", "cohesive energy": "eV per atom"}, "notes": ["A measured enthalpy of formation is usually for about 298 K, and from the elements in their standard states. It includes zero-point motion and the heat that the compound and its elements take up from 0 K, which a calculated formation energy leaves out.", "The measured volume is a single paper's, mostly at room temperature, and other papers' can differ from it by 1 or 2%.", "The starting structure is a measured one from the Crystallography Open Database, with 6 atoms in the primitive cell.", "The ground states with a U are in r²SCAN+U (U = 1 eV on Cr) and PBE+U (U = 2.8 eV on Cr).", "Each ground state has the lowest of a few collinear magnetic orders, which needn't be the real crystal's.", "A method without structure_from relaxed the crystal itself. Its time sums all of its runs on this crystal, with any search of magnetic orders. A method with structure_from starts from that ground state, whose runs its time leaves out, and so does one with relaxed_again_from, which then relaxes the crystal by its own method. Runs on elements and free atoms, which many crystals share, are mostly left out too. Machines differ, so like runs' times can differ severalfold. K-points are counted before symmetry."], "caution": "Some of these results are doubtful; see the notes after them.", "measured": [{"quantity": "enthalpy of formation", "value": -1.371, "conditions": "at 298 K, by electromotive force measurements, taken here to be of the form with space group Pnnm", "source": "quoted by Tiwari et al., Nuclear Science and Engineering, 2023"}, {"quantity": "cohesive energy", "value": 3.58, "conditions": "as an enthalpy, which we made from the first enthalpy of formation above and the elements' measured enthalpies of atomisation at 298 K", "source": "for the elements, McBride et al., NASA Glenn Coefficients for Calculating Thermodynamic Properties of Individual Species, 2002; Cox et al., CODATA Key Values for Thermodynamics, 1989", "remark": "Vibrations, and the free atoms' spin–orbit coupling, usually put such a value below the cohesive energy that is calculated without them, most of all with light or with heavy elements."}], "calculated": {"learned potentials": [{"method": "MACE-MPA-0 (a learned potential that was trained on PBE), at its own relaxed structure and not DFT's", "program": "UPET 0.3.1; MACE 0.3.16; ASE 3.30", "values": {"formation energy": -0.926}, "minus_measured": {"formation energy": 0.445}, "vCPU_hours": 0.37, "longest_run": "The learned potentials MACE-MPA-0, PET-MAD, PET-OMat and PET-OMATPES, relaxation in each (24 atoms): 56 s on 4 vCPUs (AMD EPYC)", "time_is_shared_with": ["PET-OMATPES", "PET-OMat"]}, {"method": "PET-OMat (a learned potential that was trained on PBE), at its own relaxed structure and not DFT's", "program": "UPET 0.3.1; MACE 0.3.16; ASE 3.30", "values": {"formation energy": -0.939}, "minus_measured": {"formation energy": 0.432}, "vCPU_hours": 0.37, "longest_run": "The learned potentials MACE-MPA-0, PET-MAD, PET-OMat and PET-OMATPES, relaxation in each (24 atoms): 56 s on 4 vCPUs (AMD EPYC)", "time_is_shared_with": ["PET-OMATPES", "MACE-MPA-0"]}, {"method": "PET-OMATPES (a learned potential that was trained on r²SCAN), at its own relaxed structure and not DFT's", "program": "UPET 0.3.1; MACE 0.3.16; ASE 3.30", "values": {"formation energy": -1.473}, "minus_measured": {"formation energy": -0.102}, "vCPU_hours": 0.37, "longest_run": "The learned potentials MACE-MPA-0, PET-MAD, PET-OMat and PET-OMATPES, relaxation in each (24 atoms): 56 s on 4 vCPUs (AMD EPYC)", "time_is_shared_with": ["PET-OMat", "MACE-MPA-0"]}], "the local density approximation": [{"method": "LDA", "program": "our DFT code", "notes": ["Its PAW files were made for PBE, and in tests two programs' LDA formation energies typically differed by 0.01 eV per atom, and by 0.02 in oxides."], "values": {"formation energy": -0.971}, "minus_measured": {"formation energy": 0.4}, "volume_above_measured_percent": -15.9, "magnetic_order": "antiferromagnetic", "vCPU_hours": 0.88, "longest_run": "Our DFT code, LDA single point with band energies (12 atoms, 192 k-points, bands at 95 k-points, spin-polarised): 25 s on 16 vCPUs (Intel Xeon)"}], "GGAs": [{"method": "BLYP", "program": "our DFT code", "caution": "Some of these results are doubtful; see the notes after them.", "values": {"formation energy": -1.086}, "minus_measured": {"formation energy": 0.285}, "volume_above_measured_percent": 228.1, "magnetic_order": "antiferromagnetic", "vCPU_hours": 0.6, "longest_run": "Our DFT code, BLYP relaxation, unconverged (6 atoms, 60 k-points, spin-polarised, 30 steps): 58 s on 4 vCPUs (AMD EPYC)", "notes_on_the_results": {"notes": ["Its relaxation moved far from the starting structure, so its bonding may differ from the real crystal's."]}}, {"method": "PBE", "program": "VASP 6.6.1", "values": {"formation energy": -0.978}, "minus_measured": {"formation energy": 0.393}, "volume_above_measured_percent": 12.3, "magnetic_order": "antiferromagnetic"}, {"method": "PBE", "program": "our DFT code", "values": {"formation energy": -0.985}, "minus_measured": {"formation energy": 0.386}, "volume_above_measured_percent": 11.8, "magnetic_order": "antiferromagnetic", "vCPU_hours": 0.66, "longest_run": "Our DFT code, PBE single point with band energies (12 atoms, 160 k-points, bands at 43 k-points, spin-polarised): 21 s on 16 vCPUs (Intel Xeon)"}, {"method": "PBEsol", "program": "our DFT code", "values": {"formation energy": -0.93}, "minus_measured": {"formation energy": 0.441}, "volume_above_measured_percent": -5.9, "magnetic_order": "antiferromagnetic", "vCPU_hours": 0.84, "longest_run": "Our DFT code, PBEsol relaxation (24 atoms, 48 k-points, spin-polarised, 7 steps): 27 s on 16 vCPUs (Intel Xeon)"}, {"method": "PBEsol", "program": "VASP 6.6.1", "values": {"formation energy": -0.923}, "minus_measured": {"formation energy": 0.448}, "volume_above_measured_percent": -5.4, "magnetic_order": "antiferromagnetic"}, {"method": "revPBE", "program": "our DFT code", "caution": "Some of these results are doubtful; see the notes after them.", "values": {"formation energy": -0.989}, "minus_measured": {"formation energy": 0.382}, "volume_above_measured_percent": 93.2, "magnetic_order": "antiferromagnetic", "vCPU_hours": 0.66, "longest_run": "Our DFT code, revPBE relaxation (12 atoms, 24 k-points, spin-polarised, 13 steps): 48 s on 4 vCPUs (AMD EPYC)", "notes_on_the_results": {"notes": ["Its relaxation moved far from the starting structure, so its bonding may differ from the real crystal's."]}}, {"method": "RPBE", "program": "our DFT code", "caution": "Some of these results are doubtful; see the notes after them.", "values": {"formation energy": -1.021}, "minus_measured": {"formation energy": 0.35}, "volume_above_measured_percent": 67.5, "magnetic_order": "antiferromagnetic", "vCPU_hours": 0.55, "longest_run": "Our DFT code, RPBE relaxation (12 atoms, 24 k-points, spin-polarised, 10 steps): 21 s on 16 vCPUs (Intel Xeon)", "notes_on_the_results": {"notes": ["Its relaxation moved far from the starting structure, so its bonding may differ from the real crystal's."]}}], "GGAs with dispersion forces": [{"method": "BEEF-vdW", "program": "VASP 6.6.1", "values": {"formation energy": -1.18}, "minus_measured": {"formation energy": 0.191}, "volume_above_measured_percent": 12.1, "magnetic_order": "antiferromagnetic"}, {"method": "optB86b-vdW", "program": "VASP 6.6.1", "values": {"formation energy": -1.113}, "minus_measured": {"formation energy": 0.258}, "volume_above_measured_percent": -4.5, "magnetic_order": "antiferromagnetic"}, {"method": "optB88-vdW", "program": "VASP 6.6.1", "values": {"formation energy": -1.186}, "minus_measured": {"formation energy": 0.185}, "volume_above_measured_percent": -2.7, "magnetic_order": "antiferromagnetic"}, {"method": "PBE+D3", "program": "our DFT code", "caution": "Some of these results are doubtful; see the notes after them.", "values": {"formation energy": -1.071}, "minus_measured": {"formation energy": 0.3}, "volume_above_measured_percent": -6.4, "magnetic_order": "antiferromagnetic", "vCPU_hours": 0.76, "longest_run": "Our DFT code, PBE+D3 single point with band energies (12 atoms, 192 k-points, bands at 116 k-points, spin-polarised): 33 s on 16 vCPUs (Intel Xeon)"}, {"method": "rev-vdW-DF2", "program": "VASP 6.6.1", "values": {"formation energy": -1.078}, "minus_measured": {"formation energy": 0.293}, "volume_above_measured_percent": -4.0, "magnetic_order": "antiferromagnetic"}, {"method": "revPBE+D3", "program": "our DFT code", "caution": "Some of these results are doubtful; see the notes after them.", "values": {"formation energy": -1.118}, "minus_measured": {"formation energy": 0.253}, "volume_above_measured_percent": -9.0, "magnetic_order": "antiferromagnetic", "vCPU_hours": 1.1, "longest_run": "Our DFT code, revPBE+D3 relaxation (24 atoms, 40 k-points, spin-polarised, 6 steps): 31 s on 16 vCPUs (AMD EPYC)"}, {"method": "rVV10", "program": "VASP 6.6.1", "values": {"formation energy": -1.109}, "minus_measured": {"formation energy": 0.262}, "volume_above_measured_percent": -2.2, "magnetic_order": "antiferromagnetic"}, {"method": "vdW-DF-cx", "program": "VASP 6.6.1", "values": {"formation energy": -1.053}, "minus_measured": {"formation energy": 0.318}, "volume_above_measured_percent": -5.0, "magnetic_order": "antiferromagnetic"}, {"method": "vdW-DF2", "program": "VASP 6.6.1", "values": {"formation energy": -1.275}, "minus_measured": {"formation energy": 0.096}, "volume_above_measured_percent": 8.2, "magnetic_order": "antiferromagnetic"}, {"method": "vdW-DF3-opt2", "program": "VASP 6.6.1", "values": {"formation energy": -1.093}, "minus_measured": {"formation energy": 0.278}, "volume_above_measured_percent": -5.8, "magnetic_order": "antiferromagnetic"}, {"method": "BEEF-vdW, with its ensemble's spread", "program": "VASP 6.6.1", "relaxed_again_from": "r²SCAN+U", "magnetic_order_of_its_ground_state": "antiferromagnetic", "uncertainty_of_the_calculation": {"formation energy": 0.24}, "values": {"formation energy": -1.18}, "minus_measured": {"formation energy": 0.191}}], "meta-GGAs": [{"method": "LAK", "program": "VASP 6.6.1", "values": {"formation energy": -1.582}, "minus_measured": {"formation energy": -0.211}, "volume_above_measured_percent": 3.5, "magnetic_order": "antiferromagnetic"}, {"method": "MS2", "program": "VASP 6.6.1", "values": {"formation energy": -1.169}, "minus_measured": {"formation energy": 0.202}, "volume_above_measured_percent": 3.6, "magnetic_order": "antiferromagnetic"}, {"method": "revTPSS", "program": "VASP 6.6.1", "notes": ["In our tests this functional took one or more elements, which it isn't run on, to energies that seem too low by over 0.1 eV per atom. A compound could do the same."], "values": {"formation energy": -0.947}, "minus_measured": {"formation energy": 0.424}, "volume_above_measured_percent": 2.8, "magnetic_order": "antiferromagnetic"}, {"method": "r²SCAN", "program": "our DFT code", "values": {"formation energy": -1.404, "cohesive energy": 3.43}, "minus_measured": {"formation energy": -0.033, "cohesive energy": -0.15}, "volume_above_measured_percent": 1.4, "magnetic_order": "antiferromagnetic", "vCPU_hours": 0.83, "longest_run": "Our DFT code, r²SCAN single point with band energies (12 atoms, 162 k-points, bands at 54 k-points, spin-polarised): 32 s on 16 vCPUs (Intel Xeon)"}, {"method": "r²SCAN", "program": "VASP 6.6.1", "values": {"formation energy": -1.404, "cohesive energy": 3.41}, "minus_measured": {"formation energy": -0.033, "cohesive energy": -0.17}, "volume_above_measured_percent": 1.3, "magnetic_order": "antiferromagnetic"}, {"method": "r²SCAN", "program": "ABINIT 10.8.3", "values": {"formation energy": -1.41}, "minus_measured": {"formation energy": -0.039}, "volume_above_measured_percent": 1.9, "magnetic_order": "antiferromagnetic"}, {"method": "r²SCAN+D3", "program": "our DFT code", "caution": "Some of these results are doubtful; see the notes after them.", "values": {"formation energy": -1.461}, "minus_measured": {"formation energy": -0.09}, "volume_above_measured_percent": -3.3, "magnetic_order": "antiferromagnetic", "vCPU_hours": 0.59, "longest_run": "Our DFT code, r²SCAN+D3 single point with band energies (12 atoms, 192 k-points, bands at 47 k-points, spin-polarised): 23 s on 16 vCPUs (AMD EPYC)"}, {"method": "r²SCAN+D4", "program": "our DFT code", "values": {"formation energy": -1.457}, "minus_measured": {"formation energy": -0.086}, "volume_above_measured_percent": -2.1, "magnetic_order": "antiferromagnetic", "vCPU_hours": 0.71, "longest_run": "Our DFT code, r²SCAN+D4 single point with band energies (12 atoms, 192 k-points, bands at 47 k-points, spin-polarised): 21 s on 16 vCPUs (Intel Xeon)"}, {"method": "r²SCAN+rVV10", "program": "our DFT code", "values": {"formation energy": -1.449, "cohesive energy": 3.57}, "minus_measured": {"formation energy": -0.078, "cohesive energy": -0.01}, "volume_above_measured_percent": -3.3, "magnetic_order": "antiferromagnetic", "vCPU_hours": 0.76, "longest_run": "Our DFT code, r²SCAN+rVV10 relaxation (6 atoms, 144 k-points, spin-polarised, 2 steps): 18 s on 16 vCPUs (Intel Xeon)"}, {"method": "SCAN", "program": "VASP 6.6.1", "values": {"formation energy": -1.393}, "minus_measured": {"formation energy": -0.022}, "volume_above_measured_percent": 0.3, "magnetic_order": "antiferromagnetic"}], "functionals with a Hubbard U": [{"method": "PBE+U", "program": "our DFT code", "is_fitted_to_such_measurements": true, "notes": ["The reference energies of O₂, F₂, Cl₂ and each metal with a U, and most values of U, were fitted to measured formation enthalpies, which may have included this crystal's."], "values": {"formation energy": -1.463}, "minus_measured": {"formation energy": -0.092}, "volume_above_measured_percent": 15.1, "magnetic_order": "antiferromagnetic", "vCPU_hours": 1.1, "longest_run": "Our DFT code, PBE+U single point with band energies (24 atoms, 96 k-points, bands at 66 k-points, spin-polarised): 61 s on 16 vCPUs (Intel Xeon)"}, {"method": "r²SCAN+U", "program": "our DFT code", "is_fitted_to_such_measurements": true, "notes": ["The reference energies of O₂, F₂, Cl₂ and each metal with a U, and most values of U, were fitted to measured formation enthalpies, which may have included this crystal's."], "values": {"formation energy": -1.349}, "minus_measured": {"formation energy": 0.022}, "volume_above_measured_percent": 2.6, "magnetic_order": "antiferromagnetic", "vCPU_hours": 0.84, "longest_run": "Our DFT code, r²SCAN+U single point (12 atoms, 128 k-points, spin-polarised): 39 s on 16 vCPUs (Intel Xeon)"}], "hybrid functionals": [{"method": "B3LYP", "program": "our DFT code", "values": {"formation energy": -1.508}, "minus_measured": {"formation energy": -0.137}, "volume_above_measured_percent": 23.1, "magnetic_order": "antiferromagnetic, undecided", "vCPU_hours": 3.7, "longest_run": "Our DFT code, B3LYP relaxation (12 atoms, 3×3×3 k-mesh, spin-polarised, 9 steps): 2.5 min on 16 vCPUs (Intel Xeon)"}, {"method": "HSE06", "program": "our DFT code", "values": {"formation energy": -1.475}, "minus_measured": {"formation energy": -0.104}, "volume_above_measured_percent": 9.8, "magnetic_order": "antiferromagnetic", "vCPU_hours": 3.4, "longest_run": "Our DFT code, HSE06 relaxation (12 atoms, 3×3×3 k-mesh, spin-polarised, 8 steps): 4.0 min on 16 vCPUs (Intel Xeon)"}, {"method": "HSE06+D3", "program": "our DFT code", "caution": "Some of these results are doubtful; see the notes after them.", "values": {"formation energy": -1.588}, "minus_measured": {"formation energy": -0.217}, "volume_above_measured_percent": -4.6, "magnetic_order": "antiferromagnetic", "vCPU_hours": 2.5, "longest_run": "Our DFT code, HSE06+D3 single point (12 atoms, 3×3×3 k-mesh, spin-polarised): 1.9 min on 16 vCPUs (Intel Xeon)"}, {"method": "HSEsol", "program": "our DFT code", "values": {"formation energy": -1.471}, "minus_measured": {"formation energy": -0.1}, "volume_above_measured_percent": -0.3, "magnetic_order": "antiferromagnetic", "vCPU_hours": 4.7, "longest_run": "Our DFT code, HSEsol relaxation (12 atoms, 3×3×3 k-mesh, spin-polarised, 5 steps): 4.7 min on 16 vCPUs (AMD EPYC)"}, {"method": "PBE0", "program": "our DFT code", "values": {"formation energy": -1.479}, "minus_measured": {"formation energy": -0.108}, "volume_above_measured_percent": 9.2, "magnetic_order": "antiferromagnetic", "vCPU_hours": 3.0, "longest_run": "Our DFT code, PBE0 relaxation (12 atoms, 3×3×3 k-mesh, spin-polarised, 7 steps): 1.8 min on 16 vCPUs (Intel Xeon)"}, {"method": "r²SCAN0", "program": "our DFT code", "values": {"formation energy": -1.697}, "minus_measured": {"formation energy": -0.326}, "volume_above_measured_percent": 2.7, "magnetic_order": "antiferromagnetic", "vCPU_hours": 2.5, "longest_run": "Our DFT code, r²SCAN0 single point (12 atoms, 3×3×3 k-mesh, spin-polarised): 2.0 min on 16 vCPUs (Intel Xeon)"}, {"method": "r²SCANh", "program": "our DFT code", "values": {"formation energy": -1.537}, "minus_measured": {"formation energy": -0.166}, "volume_above_measured_percent": 2.2, "magnetic_order": "antiferromagnetic", "vCPU_hours": 2.6, "longest_run": "Our DFT code, r²SCANh relaxation (6 atoms, 54 k-points, spin-polarised, 6 steps): 2.3 min on 16 vCPUs (Intel Xeon)"}], "the RPA": [{"method": "RPA", "program": "VASP 6.6.1", "structure_from": "r²SCAN+U", "magnetic_order_of_its_ground_state": "antiferromagnetic", "qualified_as": {"formation energy": "from antiferromagnetic bcc Cr and Cl₂ molecules"}, "uncertainty_of_the_calculation": {"formation energy": 0.05, "cohesive energy": 0.07}, "notes": ["In our tests on six magnetic compounds with O, S or F and no f element, VASP's RPA missed the measured formation enthalpies by 0.05 eV per atom on average (r²SCAN by 0.08), and bound NiO 0.12 too weakly.", "The RPA's orbitals, r²SCAN's and not PBEsol's, were chosen here partly because they matched measured energies and volumes slightly better, in tests that may have included this crystal."], "values": {"formation energy": -1.33, "cohesive energy": 3.31}, "minus_measured": {"formation energy": 0.04, "cohesive energy": -0.27}}]}, "without_a_value": [{"methods": ["AM05 in VASP"], "why": "It ran, and gave no value of this that we count. Its report says: Elemental Cl couldn't be calculated in AM05, so there is no formation energy."}, {"methods": ["OFR2 in VASP"], "why": "Our set-up doesn't run it."}, {"methods": ["AFQMC on cohesion"], "why": "Our set-up doesn't run it: As it's set up here, AFQMC walks closed shells at one k-point, so it takes only an insulator without moments, and this crystal isn't one."}, {"methods": ["diffusion Monte Carlo on cohesion"], "why": "Our set-up doesn't run it: As it's set up here, diffusion Monte Carlo takes only an insulator without moments, and this crystal isn't one."}], "notes_on_the_results": {"notes_on_several_methods": [{"methods": ["PBE+D3", "revPBE+D3", "r²SCAN+D3", "HSE06+D3"], "note": "D3's coefficients change steeply with this crystal's size, which may have given it a false cell, energy, modulus or magnetic order."}]}}